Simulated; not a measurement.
{"formula": "MgWO4", "space_group": "P2/c", "property": "cell", "units": {"volume": "Å³ per atom", "a": "Å", "b": "Å", "c": "Å", "β": "degrees"}, "notes": ["The measured volume is a single paper's, mostly at room temperature, and other papers' can differ from it by 1 or 2%.", "A calculated cell leaves out zero-point and thermal expansion, unless its method names them.", "The starting structure is a measured one from the Crystallography Open Database, with 12 atoms in the primitive cell.", "The ground states with a U are in PBE+U (U = 6.2 eV on W).", "The measured cell has been carried to the calculated one's setting, which needn't be its paper's.", "A method without structure_from relaxed the crystal itself. Its time sums all of its runs on this crystal, with any search of magnetic orders. A method with structure_from starts from that ground state, whose runs its time leaves out, and so does one with relaxed_again_from, which then relaxes the crystal by its own method. Runs on elements and free atoms, which many crystals share, are mostly left out too. Machines differ, so like runs' times can differ severalfold. K-points are counted before symmetry."], "measured": [{"quantity": "volume", "value": 10.98, "conditions": "at an unlisted temperature", "source": "Zeitschrift für Kristallographie 207, 193, 1993; COD 9013903"}, {"quantity": "a", "value": 4.695, "conditions": "at an unlisted temperature", "source": "Zeitschrift für Kristallographie 207, 193, 1993; COD 9013903"}, {"quantity": "b", "value": 5.683, "conditions": "at an unlisted temperature", "source": "Zeitschrift für Kristallographie 207, 193, 1993; COD 9013903"}, {"quantity": "c", "value": 4.937, "conditions": "at an unlisted temperature", "source": "Zeitschrift für Kristallographie 207, 193, 1993; COD 9013903"}, {"quantity": "β", "value": 90.93, "conditions": "at an unlisted temperature", "source": "Zeitschrift für Kristallographie 207, 193, 1993; COD 9013903"}], "calculated": {"learned potentials": [{"method": "PET-MAD (a learned potential that was trained on r²SCAN), at its own relaxed structure and not DFT's", "program": "UPET 0.3.1; MACE 0.3.16; ASE 3.30", "calculation": "a look by learned potentials", "values": {"volume": 10.9}, "minus_measured": {"volume": -0.08}, "vCPU_hours": 0.85, "longest_run": "The learned potentials MACE-MPA-0, PET-MAD, PET-OMat and PET-OMATPES, relaxation in each (32 atoms): 97 s on 4 vCPUs (AMD EPYC)", "time_is_shared_with": ["PET-OMATPES"]}, {"method": "PET-OMATPES (a learned potential that was trained on r²SCAN), at its own relaxed structure and not DFT's", "program": "UPET 0.3.1; MACE 0.3.16; ASE 3.30", "calculation": "a look by learned potentials", "values": {"volume": 10.96}, "minus_measured": {"volume": -0.02}, "vCPU_hours": 0.85, "longest_run": "The learned potentials MACE-MPA-0, PET-MAD, PET-OMat and PET-OMATPES, relaxation in each (32 atoms): 97 s on 4 vCPUs (AMD EPYC)", "time_is_shared_with": ["PET-MAD"]}], "the local density approximation": [{"method": "LDA", "program": "our DFT code", "values": {"volume": 10.58, "a": 4.634, "b": 5.617, "c": 4.876, "β": 90.38}, "minus_measured": {"volume": -0.4, "a": -0.061, "b": -0.066, "c": -0.061, "β": -0.55}, "volume_above_measured_percent": -3.6, "vCPU_hours": 0.053, "longest_run": "Our DFT code, LDA relaxation (12 atoms, 72 k-points, 7 steps): 17 s on 4 vCPUs (Intel Xeon)"}], "GGAs": [{"method": "AM05", "program": "VASP 6.6.1", "values": {"volume": 11.02, "a": 4.707, "b": 5.7, "c": 4.929, "β": 90.64}, "minus_measured": {"volume": 0.04, "a": 0.012, "b": 0.017, "c": -0.008, "β": -0.29}, "volume_above_measured_percent": 0.4}, {"method": "BLYP", "program": "our DFT code", "values": {"volume": 11.57, "a": 4.762, "b": 5.814, "c": 5.014, "β": 90.63}, "minus_measured": {"volume": 0.59, "a": 0.067, "b": 0.131, "c": 0.077, "β": -0.3}, "volume_above_measured_percent": 5.4, "vCPU_hours": 0.091, "longest_run": "Our DFT code, BLYP single point with band energies (12 atoms, 72 k-points, bands at 147 k-points): 33 s on 4 vCPUs (Intel Xeon)"}, {"method": "PBE", "program": "VASP 6.6.1", "values": {"volume": 11.3, "a": 4.737, "b": 5.757, "c": 4.974, "β": 90.66}, "minus_measured": {"volume": 0.32, "a": 0.042, "b": 0.074, "c": 0.037, "β": -0.27}, "volume_above_measured_percent": 3.0}, {"method": "PBE", "program": "our DFT code", "values": {"volume": 11.3, "a": 4.737, "b": 5.757, "c": 4.97, "β": 90.65}, "minus_measured": {"volume": 0.32, "a": 0.042, "b": 0.074, "c": 0.033, "β": -0.28}, "volume_above_measured_percent": 2.9, "vCPU_hours": 0.054, "longest_run": "Our DFT code, PBE relaxation (12 atoms, 72 k-points, 8 steps): 20 s on 4 vCPUs (Intel Xeon)"}, {"method": "PBEsol", "program": "our DFT code", "values": {"volume": 10.94, "a": 4.692, "b": 5.684, "c": 4.921, "β": 90.56}, "minus_measured": {"volume": -0.04, "a": -0.003, "b": 0.001, "c": -0.016, "β": -0.37}, "volume_above_measured_percent": -0.4, "vCPU_hours": 0.051, "longest_run": "Our DFT code, PBEsol relaxation (12 atoms, 72 k-points, 6 steps): 15 s on 4 vCPUs (Intel Xeon)"}, {"method": "PBEsol", "program": "VASP 6.6.1", "values": {"volume": 10.95, "a": 4.695, "b": 5.685, "c": 4.925, "β": 90.58}, "minus_measured": {"volume": -0.03, "a": 0.0, "b": 0.002, "c": -0.012, "β": -0.35}, "volume_above_measured_percent": -0.2}, {"method": "revPBE", "program": "our DFT code", "values": {"volume": 11.57, "a": 4.778, "b": 5.812, "c": 5, "β": 90.78}, "minus_measured": {"volume": 0.59, "a": 0.083, "b": 0.129, "c": 0.063, "β": -0.15}, "volume_above_measured_percent": 5.4, "vCPU_hours": 0.074, "longest_run": "Our DFT code, revPBE relaxation (12 atoms, 72 k-points, 9 steps): 22 s on 4 vCPUs (Intel Xeon)"}, {"method": "RPBE", "program": "our DFT code", "values": {"volume": 11.66, "a": 4.789, "b": 5.831, "c": 5.009, "β": 90.81}, "minus_measured": {"volume": 0.68, "a": 0.094, "b": 0.148, "c": 0.072, "β": -0.12}, "volume_above_measured_percent": 6.2, "vCPU_hours": 0.066, "longest_run": "Our DFT code, RPBE relaxation (12 atoms, 72 k-points, 9 steps): 22 s on 4 vCPUs (Intel Xeon)"}, {"method": "PBEsol, at 300 K with vibrations, on the crystal relaxed again in that", "program": "Our DFT code; the learned potential PET-OMAD; the learned potential PET-MAD; the learned potential PET-OMat", "relaxed_again_from": "r²SCAN", "calculation": "quasi-harmonic phonons", "notes": ["Learned potentials only chose its wavevectors and screened its stability."], "values": {"volume": 11.07}, "details": {"volume": "and 10.94 without them"}, "minus_measured": {"volume": 0.09}, "vCPU_hours": 1.8, "longest_run": "Our DFT code, PBEsol single point (24 atoms, 60 k-points): 50 s on 4 vCPUs (Intel Xeon)"}], "GGAs with dispersion forces": [{"method": "BEEF-vdW", "program": "VASP 6.6.1", "values": {"volume": 11.4, "a": 4.747, "b": 5.78, "c": 4.985, "β": 90.56}, "minus_measured": {"volume": 0.42, "a": 0.052, "b": 0.097, "c": 0.048, "β": -0.37}, "volume_above_measured_percent": 3.8}, {"method": "optB86b-vdW", "program": "VASP 6.6.1", "values": {"volume": 11.05, "a": 4.7, "b": 5.707, "c": 4.945, "β": 90.52}, "minus_measured": {"volume": 0.07, "a": 0.005, "b": 0.024, "c": 0.008, "β": -0.41}, "volume_above_measured_percent": 0.7}, {"method": "optB88-vdW", "program": "VASP 6.6.1", "values": {"volume": 11.12, "a": 4.703, "b": 5.721, "c": 4.958, "β": 90.52}, "minus_measured": {"volume": 0.14, "a": 0.008, "b": 0.038, "c": 0.021, "β": -0.41}, "volume_above_measured_percent": 1.3}, {"method": "PBE+D3", "program": "our DFT code", "values": {"volume": 11.05, "a": 4.698, "b": 5.71, "c": 4.943, "β": 90.52}, "minus_measured": {"volume": 0.07, "a": 0.003, "b": 0.027, "c": 0.006, "β": -0.41}, "volume_above_measured_percent": 0.7, "vCPU_hours": 0.083, "longest_run": "Our DFT code, PBE+D3 relaxation (12 atoms, 72 k-points, 7 steps): 45 s on 4 vCPUs (Intel Xeon)"}, {"method": "rev-vdW-DF2", "program": "VASP 6.6.1", "values": {"volume": 11.07, "a": 4.702, "b": 5.712, "c": 4.948, "β": 90.52}, "minus_measured": {"volume": 0.09, "a": 0.007, "b": 0.029, "c": 0.011, "β": -0.41}, "volume_above_measured_percent": 0.9}, {"method": "revPBE+D3", "program": "our DFT code", "values": {"volume": 11.06, "a": 4.698, "b": 5.714, "c": 4.945, "β": 90.53}, "minus_measured": {"volume": 0.08, "a": 0.003, "b": 0.031, "c": 0.008, "β": -0.4}, "volume_above_measured_percent": 0.8, "vCPU_hours": 0.069, "longest_run": "Our DFT code, revPBE+D3 relaxation (12 atoms, 72 k-points, 7 steps): 17 s on 4 vCPUs (Intel Xeon)"}, {"method": "rVV10", "program": "VASP 6.6.1", "values": {"volume": 11.28, "a": 4.72, "b": 5.752, "c": 4.987, "β": 90.47}, "minus_measured": {"volume": 0.3, "a": 0.025, "b": 0.069, "c": 0.05, "β": -0.46}, "volume_above_measured_percent": 2.8}, {"method": "vdW-DF-cx", "program": "VASP 6.6.1", "values": {"volume": 11.02, "a": 4.702, "b": 5.697, "c": 4.936, "β": 90.58}, "minus_measured": {"volume": 0.04, "a": 0.007, "b": 0.014, "c": -0.001, "β": -0.35}, "volume_above_measured_percent": 0.4}, {"method": "vdW-DF2", "program": "VASP 6.6.1", "values": {"volume": 11.65, "a": 4.76, "b": 5.826, "c": 5.04, "β": 90.47}, "minus_measured": {"volume": 0.67, "a": 0.065, "b": 0.143, "c": 0.103, "β": -0.46}, "volume_above_measured_percent": 6.1}, {"method": "vdW-DF3-opt2", "program": "VASP 6.6.1", "values": {"volume": 11.02, "a": 4.694, "b": 5.702, "c": 4.941, "β": 90.5}, "minus_measured": {"volume": 0.04, "a": -0.001, "b": 0.019, "c": 0.004, "β": -0.43}, "volume_above_measured_percent": 0.4}], "meta-GGAs": [{"method": "LAK", "program": "VASP 6.6.1", "values": {"volume": 11.01, "a": 4.685, "b": 5.712, "c": 4.939, "β": 90.44}, "minus_measured": {"volume": 0.03, "a": -0.01, "b": 0.029, "c": 0.002, "β": -0.49}, "volume_above_measured_percent": 0.3}, {"method": "MS2", "program": "VASP 6.6.1", "values": {"volume": 10.88, "a": 4.681, "b": 5.675, "c": 4.916, "β": 90.6}, "minus_measured": {"volume": -0.1, "a": -0.014, "b": -0.008, "c": -0.021, "β": -0.33}, "volume_above_measured_percent": -0.9}, {"method": "revTPSS", "program": "VASP 6.6.1", "values": {"volume": 11.04, "a": 4.71, "b": 5.7, "c": 4.936, "β": 90.56}, "minus_measured": {"volume": 0.06, "a": 0.015, "b": 0.017, "c": -0.001, "β": -0.37}, "volume_above_measured_percent": 0.6}, {"method": "r²SCAN", "program": "our DFT code", "values": {"volume": 10.93, "a": 4.685, "b": 5.687, "c": 4.923, "β": 90.5}, "minus_measured": {"volume": -0.05, "a": -0.01, "b": 0.004, "c": -0.014, "β": -0.43}, "volume_above_measured_percent": -0.4, "vCPU_hours": 0.1, "longest_run": "Our DFT code, r²SCAN relaxation (12 atoms, 72 k-points, 6 steps): 22 s on 4 vCPUs (Intel Xeon)"}, {"method": "r²SCAN", "program": "VASP 6.6.1", "values": {"volume": 10.9, "a": 4.678, "b": 5.678, "c": 4.923, "β": 90.52}, "minus_measured": {"volume": -0.08, "a": -0.017, "b": -0.005, "c": -0.014, "β": -0.41}, "volume_above_measured_percent": -0.7}, {"method": "r²SCAN", "program": "ABINIT 10.8.3", "values": {"volume": 10.97, "a": 4.69, "b": 5.692, "c": 4.93, "β": 90.52}, "minus_measured": {"volume": -0.01, "a": -0.005, "b": 0.009, "c": -0.007, "β": -0.41}, "volume_above_measured_percent": -0.1}, {"method": "r²SCAN+D3", "program": "our DFT code", "values": {"volume": 10.82, "a": 4.668, "b": 5.666, "c": 4.91, "β": 90.45}, "minus_measured": {"volume": -0.16, "a": -0.027, "b": -0.017, "c": -0.027, "β": -0.48}, "volume_above_measured_percent": -1.4, "vCPU_hours": 0.11, "longest_run": "Our DFT code, r²SCAN+D3 single point with band energies (12 atoms, 72 k-points, bands at 30 k-points): 19 s on 4 vCPUs (Intel Xeon)"}, {"method": "r²SCAN+D4", "program": "our DFT code", "values": {"volume": 10.84, "a": 4.671, "b": 5.669, "c": 4.912, "β": 90.47}, "minus_measured": {"volume": -0.14, "a": -0.024, "b": -0.014, "c": -0.025, "β": -0.46}, "volume_above_measured_percent": -1.2, "vCPU_hours": 0.086, "longest_run": "Our DFT code, r²SCAN+D4 relaxation (12 atoms, 72 k-points, 5 steps): 19 s on 4 vCPUs (Intel Xeon)"}, {"method": "r²SCAN+rVV10", "program": "our DFT code", "values": {"volume": 10.82, "a": 4.668, "b": 5.666, "c": 4.91, "β": 90.44}, "minus_measured": {"volume": -0.16, "a": -0.027, "b": -0.017, "c": -0.027, "β": -0.49}, "volume_above_measured_percent": -1.4, "vCPU_hours": 0.27, "longest_run": "Our DFT code, r²SCAN+rVV10 relaxation (12 atoms, 72 k-points, 5 steps): 32 s on 16 vCPUs (Intel Xeon)"}, {"method": "SCAN", "program": "VASP 6.6.1", "values": {"volume": 10.81, "a": 4.661, "b": 5.676, "c": 4.902, "β": 90.42}, "minus_measured": {"volume": -0.17, "a": -0.034, "b": -0.007, "c": -0.035, "β": -0.51}, "volume_above_measured_percent": -1.5}, {"method": "r²SCAN, at 300 K with vibrations", "program": "Our DFT code; the learned potential PET-OMAD; the learned potential PET-MAD; the learned potential PET-OMat", "structure_from": "r²SCAN", "calculation": "quasi-harmonic phonons", "notes": ["Learned potentials only chose its wavevectors and screened its stability."], "values": {"volume": 11.06}, "details": {"volume": "and 10.93 without them"}, "minus_measured": {"volume": 0.08}, "vCPU_hours": 2.4, "longest_run": "Our DFT code, r²SCAN single point (24 atoms, 36 k-points): 99 s on 4 vCPUs (Intel Xeon)"}], "functionals with a Hubbard U": [{"method": "PBE+U", "program": "our DFT code", "values": {"volume": 11.31, "a": 4.739, "b": 5.743, "c": 4.986, "β": 90.81}, "minus_measured": {"volume": 0.33, "a": 0.044, "b": 0.06, "c": 0.049, "β": -0.12}, "volume_above_measured_percent": 3.0, "vCPU_hours": 0.14, "longest_run": "Our DFT code, PBE+U relaxation (12 atoms, 72 k-points, 7 steps): 22 s on 4 vCPUs (Intel Xeon)"}], "hybrid functionals": [{"method": "B3LYP", "program": "our DFT code", "values": {"volume": 11.18, "a": 4.714, "b": 5.739, "c": 4.959, "β": 90.63}, "minus_measured": {"volume": 0.2, "a": 0.019, "b": 0.056, "c": 0.022, "β": -0.3}, "volume_above_measured_percent": 1.9, "vCPU_hours": 0.89, "longest_run": "Our DFT code, B3LYP single point with band energies (12 atoms, 48 k-points, bands at 5 k-points): 92 s on 16 vCPUs (Intel Xeon)"}, {"method": "HSE06", "program": "our DFT code", "values": {"volume": 10.93, "a": 4.691, "b": 5.686, "c": 4.918, "β": 90.69}, "minus_measured": {"volume": -0.05, "a": -0.004, "b": 0.003, "c": -0.019, "β": -0.24}, "volume_above_measured_percent": -0.4, "vCPU_hours": 0.62, "longest_run": "Our DFT code, HSE06 relaxation (12 atoms, 36 k-points, 6 steps): 64 s on 16 vCPUs (Intel Xeon)"}, {"method": "HSE06", "program": "VASP 6.6.1", "values": {"volume": 10.93, "a": 4.693, "b": 5.683, "c": 4.917, "β": 90.68}, "minus_measured": {"volume": -0.05, "a": -0.002, "b": 0.0, "c": -0.02, "β": -0.25}, "volume_above_measured_percent": -0.4}, {"method": "HSE06+D3", "program": "our DFT code", "values": {"volume": 10.66, "a": 4.649, "b": 5.632, "c": 4.887, "β": 90.54}, "minus_measured": {"volume": -0.32, "a": -0.046, "b": -0.051, "c": -0.05, "β": -0.39}, "volume_above_measured_percent": -2.8, "vCPU_hours": 0.68, "longest_run": "Our DFT code, HSE06+D3 relaxation (12 atoms, 36 k-points, 5 steps): 54 s on 16 vCPUs (Intel Xeon)"}, {"method": "HSEsol", "program": "our DFT code", "values": {"volume": 10.69, "a": 4.661, "b": 5.635, "c": 4.886, "β": 90.6}, "minus_measured": {"volume": -0.29, "a": -0.034, "b": -0.048, "c": -0.051, "β": -0.33}, "volume_above_measured_percent": -2.6, "vCPU_hours": 0.77, "longest_run": "Our DFT code, HSEsol relaxation (12 atoms, 36 k-points, 5 steps): 1.9 min on 16 vCPUs (Intel Xeon)"}, {"method": "PBE0", "program": "our DFT code", "values": {"volume": 10.93, "a": 4.691, "b": 5.685, "c": 4.918, "β": 90.67}, "minus_measured": {"volume": -0.05, "a": -0.004, "b": 0.002, "c": -0.019, "β": -0.26}, "volume_above_measured_percent": -0.4, "vCPU_hours": 0.63, "longest_run": "Our DFT code, PBE0 relaxation (12 atoms, 36 k-points, 6 steps): 77 s on 16 vCPUs (Intel Xeon)"}, {"method": "r²SCAN0", "program": "our DFT code", "values": {"volume": 10.72, "a": 4.659, "b": 5.645, "c": 4.892, "β": 90.56}, "minus_measured": {"volume": -0.26, "a": -0.036, "b": -0.038, "c": -0.045, "β": -0.37}, "volume_above_measured_percent": -2.3, "vCPU_hours": 0.84, "longest_run": "Our DFT code, r²SCAN0 relaxation (12 atoms, 36 k-points, 6 steps): 2.3 min on 16 vCPUs (Intel Xeon)"}, {"method": "r²SCANh", "program": "our DFT code", "values": {"volume": 10.85, "a": 4.676, "b": 5.67, "c": 4.91, "β": 90.54}, "minus_measured": {"volume": -0.13, "a": -0.019, "b": -0.013, "c": -0.027, "β": -0.39}, "volume_above_measured_percent": -1.2, "vCPU_hours": 0.42, "longest_run": "Our DFT code, r²SCANh relaxation (12 atoms, 36 k-points, 4 steps): 48 s on 16 vCPUs (Intel Xeon)"}], "quantum Monte Carlo and coupled clusters": [{"method": "AFQMC", "program": "Our DFT code; VASP 6.6.1", "structure_from": "r²SCAN", "calculation": "AFQMC on the volume", "qualified_as": {"volume": "in a supercell of 12 atoms, carried to the infinite crystal by the RPA"}, "uncertainty_of_the_calculation": {"volume": 0.27}, "notes": ["Our DFT code calculated the energy by auxiliary-field quantum Monte Carlo (AFQMC) at 9.89, 10.93 and 12.08 Å³ per atom, in a supercell of 12 atoms at one k-point, with a basis made from PBEsol's orbitals. VASP carried it to the infinite crystal by the random-phase approximation (RPA) on Hartree–Fock orbitals. The cell's shape changes as it does under a slight pressure in r²SCAN. At each volume, r²SCAN relaxed the atoms."], "values": {"volume": 10.92}, "minus_measured": {"volume": -0.06}, "notes_on_the_results": {"notes": ["No volume for a crystal with W was among our tests of AFQMC, so the error may be larger."]}}]}, "without_a_value": [{"methods": ["r²SCAN-L in VASP"], "why": "Our set-up doesn't run it."}, {"methods": ["OFR2 in VASP"], "why": "Our set-up doesn't run it."}]}